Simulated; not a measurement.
{"formula": "LaNiC2", "space_group": "Amm2", "property": "Sommerfeld coefficient", "units": {"Sommerfeld coefficient": "mJ/(mol K²)"}, "notes": ["A measured coefficient includes the enhancement of the electrons' mass by phonons and by spin fluctuations.", "A value from a ground state's bands leaves out spin–orbit coupling.", "The starting structure is a calculated one from the Materials Project, with 4 atoms in the primitive cell.", "A method without structure_from relaxed the crystal itself. Its time sums all of its runs on this crystal, with any search of magnetic orders. A method with structure_from starts from that ground state, whose runs its time leaves out, and so does one with relaxed_again_from, which then relaxes the crystal by its own method. Runs on elements and free atoms, which many crystals share, are mostly left out too. Machines differ, so like runs' times can differ severalfold. K-points are counted before symmetry."], "measured": [{"quantity": "Sommerfeld coefficient", "value": 7.7, "conditions": "from 3.5 to 20 K, from the heat capacity, on a polycrystal", "source": "Chen et al., arXiv:1208.1596, 2012"}], "calculated": {"the local density approximation": [{"method": "LDA's bands alone, averaged over about 0.1 eV", "program": "our DFT code", "values": {"Sommerfeld coefficient": 5.09}, "minus_measured": {"Sommerfeld coefficient": -2.61}, "vCPU_hours": 0.17, "longest_run": "Our DFT code, LDA relaxation (4 atoms, 4,212 k-points, 5 steps): 12 s on 16 vCPUs (AMD EPYC)"}], "GGAs": [{"method": "AM05's bands alone, averaged over about 0.1 eV", "program": "VASP 6.6.1", "values": {"Sommerfeld coefficient": 5.1}, "minus_measured": {"Sommerfeld coefficient": -2.6}}, {"method": "BLYP's bands alone, averaged over about 0.1 eV", "program": "our DFT code", "values": {"Sommerfeld coefficient": 5.49}, "minus_measured": {"Sommerfeld coefficient": -2.21}, "vCPU_hours": 0.16, "longest_run": "Our DFT code, BLYP relaxation (4 atoms, 640 k-points, 6 steps): 17 s on 4 vCPUs (AMD EPYC)"}, {"method": "PBE's bands alone, averaged over about 0.1 eV", "program": "our DFT code", "values": {"Sommerfeld coefficient": 5.2}, "minus_measured": {"Sommerfeld coefficient": -2.5}, "vCPU_hours": 0.23, "longest_run": "Our DFT code, PBE relaxation (4 atoms, 4,032 k-points, 5 steps): 27 s on 16 vCPUs (Intel Xeon)"}, {"method": "PBEsol's bands alone, averaged over about 0.1 eV", "program": "our DFT code", "values": {"Sommerfeld coefficient": 5.14}, "minus_measured": {"Sommerfeld coefficient": -2.56}, "vCPU_hours": 0.16, "longest_run": "Our DFT code, PBEsol relaxation (4 atoms, 4,032 k-points, 6 steps): 14 s on 16 vCPUs (AMD EPYC)"}, {"method": "revPBE's bands alone, averaged over about 0.1 eV", "program": "our DFT code", "values": {"Sommerfeld coefficient": 5.26}, "minus_measured": {"Sommerfeld coefficient": -2.44}, "vCPU_hours": 0.18, "longest_run": "Our DFT code, revPBE relaxation (4 atoms, 640 k-points, 6 steps): 16 s on 4 vCPUs (AMD EPYC)"}, {"method": "RPBE's bands alone, averaged over about 0.1 eV", "program": "our DFT code", "values": {"Sommerfeld coefficient": 5.28}, "minus_measured": {"Sommerfeld coefficient": -2.42}, "vCPU_hours": 0.18, "longest_run": "Our DFT code, RPBE relaxation (4 atoms, 640 k-points, 6 steps): 17 s on 4 vCPUs (AMD EPYC)"}], "GGAs with dispersion forces": [{"method": "BEEF-vdW's bands alone, averaged over about 0.1 eV", "program": "VASP 6.6.1", "values": {"Sommerfeld coefficient": 5.42}, "minus_measured": {"Sommerfeld coefficient": -2.28}}, {"method": "optB86b-vdW's bands alone, averaged over about 0.1 eV", "program": "VASP 6.6.1", "values": {"Sommerfeld coefficient": 5.21}, "minus_measured": {"Sommerfeld coefficient": -2.49}}, {"method": "optB88-vdW's bands alone, averaged over about 0.1 eV", "program": "VASP 6.6.1", "values": {"Sommerfeld coefficient": 5.31}, "minus_measured": {"Sommerfeld coefficient": -2.39}}, {"method": "PBE+D3's bands alone, averaged over about 0.1 eV", "program": "our DFT code", "values": {"Sommerfeld coefficient": 5.16}, "minus_measured": {"Sommerfeld coefficient": -2.54}, "vCPU_hours": 0.2, "longest_run": "Our DFT code, PBE+D3 relaxation (4 atoms, 640 k-points, 5 steps): 17 s on 4 vCPUs (AMD EPYC)"}, {"method": "rev-vdW-DF2's bands alone, averaged over about 0.1 eV", "program": "VASP 6.6.1", "values": {"Sommerfeld coefficient": 5.24}, "minus_measured": {"Sommerfeld coefficient": -2.46}}, {"method": "revPBE+D3's bands alone, averaged over about 0.1 eV", "program": "our DFT code", "values": {"Sommerfeld coefficient": 5.16}, "minus_measured": {"Sommerfeld coefficient": -2.54}, "vCPU_hours": 0.16, "longest_run": "Our DFT code, revPBE+D3 relaxation (4 atoms, 640 k-points, 6 steps): 16 s on 4 vCPUs (AMD EPYC)"}, {"method": "rVV10's bands alone, averaged over about 0.1 eV", "program": "VASP 6.6.1", "values": {"Sommerfeld coefficient": 5.36}, "minus_measured": {"Sommerfeld coefficient": -2.34}}, {"method": "vdW-DF-cx's bands alone, averaged over about 0.1 eV", "program": "VASP 6.6.1", "values": {"Sommerfeld coefficient": 5.18}, "minus_measured": {"Sommerfeld coefficient": -2.52}}, {"method": "vdW-DF2's bands alone, averaged over about 0.1 eV", "program": "VASP 6.6.1", "values": {"Sommerfeld coefficient": 5.69}, "minus_measured": {"Sommerfeld coefficient": -2.01}}, {"method": "vdW-DF3-opt2's bands alone, averaged over about 0.1 eV", "program": "VASP 6.6.1", "values": {"Sommerfeld coefficient": 5.22}, "minus_measured": {"Sommerfeld coefficient": -2.48}}], "meta-GGAs": [{"method": "LAK's bands alone, averaged over about 0.1 eV", "program": "VASP 6.6.1", "values": {"Sommerfeld coefficient": 4.59}, "minus_measured": {"Sommerfeld coefficient": -3.11}}, {"method": "MS2's bands alone, averaged over about 0.1 eV", "program": "VASP 6.6.1", "values": {"Sommerfeld coefficient": 4.72}, "minus_measured": {"Sommerfeld coefficient": -2.98}}, {"method": "revTPSS's bands alone, averaged over about 0.1 eV", "program": "VASP 6.6.1", "values": {"Sommerfeld coefficient": 5.2}, "minus_measured": {"Sommerfeld coefficient": -2.5}}, {"method": "r²SCAN's bands alone, averaged over about 0.1 eV", "program": "our DFT code", "values": {"Sommerfeld coefficient": 4.77}, "minus_measured": {"Sommerfeld coefficient": -2.93}, "vCPU_hours": 0.25, "longest_run": "Our DFT code, r²SCAN single point (8 atoms, 288 k-points, spin-polarised, light settings): 18 s on 4 vCPUs (AMD EPYC)"}, {"method": "r²SCAN's bands alone, averaged over about 0.1 eV", "program": "VASP 6.6.1", "values": {"Sommerfeld coefficient": 4.8}, "minus_measured": {"Sommerfeld coefficient": -2.9}}, {"method": "r²SCAN+D3's bands alone, averaged over about 0.1 eV", "program": "our DFT code", "values": {"Sommerfeld coefficient": 4.76}, "minus_measured": {"Sommerfeld coefficient": -2.94}, "vCPU_hours": 0.24, "longest_run": "Our DFT code, r²SCAN+D3 relaxation (4 atoms, 4,032 k-points, 5 steps): 16 s on 16 vCPUs (AMD EPYC)"}, {"method": "r²SCAN+D4's bands alone, averaged over about 0.1 eV", "program": "our DFT code", "values": {"Sommerfeld coefficient": 4.77}, "minus_measured": {"Sommerfeld coefficient": -2.93}, "vCPU_hours": 0.21, "longest_run": "Our DFT code, r²SCAN+D4 relaxation (4 atoms, 4,032 k-points, 4 steps): 18 s on 16 vCPUs (AMD EPYC)"}, {"method": "r²SCAN+rVV10's bands alone, averaged over about 0.1 eV", "program": "our DFT code", "values": {"Sommerfeld coefficient": 4.77}, "minus_measured": {"Sommerfeld coefficient": -2.93}, "vCPU_hours": 0.23, "longest_run": "Our DFT code, r²SCAN+rVV10 relaxation (4 atoms, 4,032 k-points, 5 steps): 15 s on 16 vCPUs (AMD EPYC)"}]}, "without_a_value": [{"methods": ["SCAN in VASP"], "why": "Our set-up doesn't run it."}, {"methods": ["PBE+U in our DFT code"], "why": "Our set-up doesn't run it: PBE+U's Hubbard U and elements' energies were fitted to oxides, and don't hold in an alloy."}, {"methods": ["OFR2 in VASP"], "why": "Our set-up doesn't run it."}]}